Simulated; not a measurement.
{"formula": "CsSmCdSe3", "space_group": "Cmcm", "property": "cell", "units": {"volume": "Å³ per atom", "a": "Å", "b": "Å", "c": "Å"}, "notes": ["The measured volume is a single paper's, mostly at room temperature, and other papers' can differ from it by 1 or 2%.", "A calculated cell leaves out zero-point and thermal expansion, unless its method names them.", "The starting structure is a measured one from the Crystallography Open Database, with 12 atoms in the primitive cell.", "Our PAW files hold the 4f electrons of Sm in the core, as those of a trivalent ion, so its 4f moments and levels are left out unless a method treats that shell by name.", "A method without structure_from relaxed the crystal itself. Its time sums all of its runs on this crystal, with any search of magnetic orders. A method with structure_from starts from that ground state, whose runs its time leaves out, and so does one with relaxed_again_from, which then relaxes the crystal by its own method. Runs on elements and free atoms, which many crystals share, are mostly left out too. Machines differ, so like runs' times can differ severalfold. K-points are counted before symmetry."], "measured": [{"quantity": "volume", "value": 31.67, "conditions": "at 153 K", "source": "Mitchell et al., Inorganic Chemistry, 2003; COD 4313791"}, {"quantity": "a", "value": 4.3, "conditions": "at 153 K", "source": "Mitchell et al., Inorganic Chemistry, 2003; COD 4313791"}, {"quantity": "b", "value": 15.779, "conditions": "at 153 K", "source": "Mitchell et al., Inorganic Chemistry, 2003; COD 4313791"}, {"quantity": "c", "value": 11.201, "conditions": "at 153 K", "source": "Mitchell et al., Inorganic Chemistry, 2003; COD 4313791"}], "calculated": {"the local density approximation": [{"method": "LDA", "program": "our DFT code", "values": {"volume": 29.81, "a": 4.223, "b": 15.441, "c": 10.971}, "minus_measured": {"volume": -1.86, "a": -0.077, "b": -0.338, "c": -0.23}, "volume_above_measured_percent": -5.9, "vCPU_hours": 0.15, "longest_run": "Our DFT code, LDA single point with band energies (12 atoms, 48 k-points, bands at 52 k-points): 38 s on 4 vCPUs (Intel Xeon)"}], "GGAs": [{"method": "AM05", "program": "VASP 6.6.1", "values": {"volume": 32.46, "a": 4.306, "b": 16.179, "c": 11.18}, "minus_measured": {"volume": 0.79, "a": 0.006, "b": 0.4, "c": -0.021}, "volume_above_measured_percent": 2.5}, {"method": "BLYP", "program": "our DFT code", "values": {"volume": 36.44, "a": 4.462, "b": 16.835, "c": 11.642}, "minus_measured": {"volume": 4.77, "a": 0.162, "b": 1.056, "c": 0.441}, "volume_above_measured_percent": 15.1, "vCPU_hours": 0.26, "longest_run": "Our DFT code, BLYP relaxation (12 atoms, 24 k-points, 8 steps): 98 s on 4 vCPUs (Intel Xeon)"}, {"method": "PBE", "program": "VASP 6.6.1", "values": {"volume": 33.79, "a": 4.366, "b": 16.359, "c": 11.353}, "minus_measured": {"volume": 2.12, "a": 0.066, "b": 0.58, "c": 0.152}, "volume_above_measured_percent": 6.7}, {"method": "PBE", "program": "our DFT code", "values": {"volume": 33.79, "a": 4.363, "b": 16.366, "c": 11.357}, "minus_measured": {"volume": 2.12, "a": 0.063, "b": 0.587, "c": 0.156}, "volume_above_measured_percent": 6.7, "vCPU_hours": 0.17, "longest_run": "Our DFT code, PBE relaxation (12 atoms, 24 k-points, 7 steps): 84 s on 4 vCPUs (Intel Xeon)"}, {"method": "PBEsol", "program": "our DFT code", "values": {"volume": 31.37, "a": 4.276, "b": 15.84, "c": 11.116}, "minus_measured": {"volume": -0.3, "a": -0.024, "b": 0.061, "c": -0.085}, "volume_above_measured_percent": -0.9, "vCPU_hours": 0.1, "longest_run": "Our DFT code, PBEsol relaxation (12 atoms, 24 k-points, 6 steps): 31 s on 4 vCPUs (AMD EPYC)"}, {"method": "PBEsol", "program": "VASP 6.6.1", "values": {"volume": 31.34, "a": 4.281, "b": 15.812, "c": 11.114}, "minus_measured": {"volume": -0.33, "a": -0.019, "b": 0.033, "c": -0.087}, "volume_above_measured_percent": -1.0}, {"method": "revPBE", "program": "our DFT code", "values": {"volume": 35.6, "a": 4.416, "b": 16.819, "c": 11.504}, "minus_measured": {"volume": 3.93, "a": 0.116, "b": 1.04, "c": 0.303}, "volume_above_measured_percent": 12.4, "vCPU_hours": 0.32, "longest_run": "Our DFT code, revPBE relaxation (12 atoms, 24 k-points, 7 steps): 86 s on 4 vCPUs (Intel Xeon)"}, {"method": "RPBE", "program": "our DFT code", "values": {"volume": 36.14, "a": 4.434, "b": 16.93, "c": 11.553}, "minus_measured": {"volume": 4.47, "a": 0.134, "b": 1.151, "c": 0.352}, "volume_above_measured_percent": 14.1, "vCPU_hours": 0.27, "longest_run": "Our DFT code, RPBE relaxation (12 atoms, 24 k-points, 5 steps): 60 s on 4 vCPUs (Intel Xeon)"}], "GGAs with dispersion forces": [{"method": "BEEF-vdW", "program": "VASP 6.6.1", "values": {"volume": 34.35, "a": 4.392, "b": 16.425, "c": 11.427}, "minus_measured": {"volume": 2.68, "a": 0.092, "b": 0.646, "c": 0.226}, "volume_above_measured_percent": 8.5}, {"method": "optB86b-vdW", "program": "VASP 6.6.1", "values": {"volume": 31.71, "a": 4.305, "b": 15.787, "c": 11.198}, "minus_measured": {"volume": 0.04, "a": 0.005, "b": 0.008, "c": -0.003}, "volume_above_measured_percent": 0.1}, {"method": "optB88-vdW", "program": "VASP 6.6.1", "values": {"volume": 32.26, "a": 4.333, "b": 15.849, "c": 11.274}, "minus_measured": {"volume": 0.59, "a": 0.033, "b": 0.07, "c": 0.073}, "volume_above_measured_percent": 1.9}, {"method": "PBE+D3", "program": "our DFT code", "values": {"volume": 31.67, "a": 4.292, "b": 15.846, "c": 11.175}, "minus_measured": {"volume": 0.0, "a": -0.008, "b": 0.067, "c": -0.026}, "volume_above_measured_percent": 0.0, "vCPU_hours": 0.2, "longest_run": "Our DFT code, PBE+D3 relaxation (12 atoms, 24 k-points, 7 steps): 80 s on 4 vCPUs (Intel Xeon)"}, {"method": "rev-vdW-DF2", "program": "VASP 6.6.1", "values": {"volume": 31.86, "a": 4.312, "b": 15.819, "c": 11.212}, "minus_measured": {"volume": 0.19, "a": 0.012, "b": 0.04, "c": 0.011}, "volume_above_measured_percent": 0.6}, {"method": "revPBE+D3", "program": "our DFT code", "values": {"volume": 31.58, "a": 4.272, "b": 15.9, "c": 11.157}, "minus_measured": {"volume": -0.09, "a": -0.028, "b": 0.121, "c": -0.044}, "volume_above_measured_percent": -0.3, "vCPU_hours": 0.19, "longest_run": "Our DFT code, revPBE+D3 relaxation (12 atoms, 24 k-points, 7 steps): 77 s on 4 vCPUs (Intel Xeon)"}, {"method": "rVV10", "program": "VASP 6.6.1", "values": {"volume": 32.7, "a": 4.368, "b": 15.81, "c": 11.362}, "minus_measured": {"volume": 1.03, "a": 0.068, "b": 0.031, "c": 0.161}, "volume_above_measured_percent": 3.3}, {"method": "vdW-DF-cx", "program": "VASP 6.6.1", "values": {"volume": 31.33, "a": 4.284, "b": 15.76, "c": 11.138}, "minus_measured": {"volume": -0.34, "a": -0.016, "b": -0.019, "c": -0.063}, "volume_above_measured_percent": -1.0}, {"method": "vdW-DF2", "program": "VASP 6.6.1", "values": {"volume": 35.41, "a": 4.469, "b": 16.338, "c": 11.639}, "minus_measured": {"volume": 3.74, "a": 0.169, "b": 0.559, "c": 0.438}, "volume_above_measured_percent": 11.8}, {"method": "vdW-DF3-opt2", "program": "VASP 6.6.1", "values": {"volume": 31.52, "a": 4.301, "b": 15.736, "c": 11.18}, "minus_measured": {"volume": -0.15, "a": 0.001, "b": -0.043, "c": -0.021}, "volume_above_measured_percent": -0.5}], "meta-GGAs": [{"method": "LAK", "program": "VASP 6.6.1", "values": {"volume": 33.96, "a": 4.404, "b": 16.136, "c": 11.468}, "minus_measured": {"volume": 2.29, "a": 0.104, "b": 0.357, "c": 0.267}, "volume_above_measured_percent": 7.2}, {"method": "MS2", "program": "VASP 6.6.1", "values": {"volume": 32.42, "a": 4.309, "b": 16.126, "c": 11.198}, "minus_measured": {"volume": 0.75, "a": 0.009, "b": 0.347, "c": -0.003}, "volume_above_measured_percent": 2.4}, {"method": "revTPSS", "program": "VASP 6.6.1", "values": {"volume": 32.69, "a": 4.323, "b": 16.187, "c": 11.213}, "minus_measured": {"volume": 1.02, "a": 0.023, "b": 0.408, "c": 0.012}, "volume_above_measured_percent": 3.2}, {"method": "r²SCAN", "program": "our DFT code", "values": {"volume": 32.94, "a": 4.338, "b": 16.113, "c": 11.31}, "minus_measured": {"volume": 1.27, "a": 0.038, "b": 0.334, "c": 0.109}, "volume_above_measured_percent": 4.0, "vCPU_hours": 0.12, "longest_run": "Our DFT code, r²SCAN relaxation (12 atoms, 24 k-points, 5 steps): 30 s on 4 vCPUs (Intel Xeon)"}, {"method": "r²SCAN", "program": "VASP 6.6.1", "values": {"volume": 32.97, "a": 4.34, "b": 16.106, "c": 11.32}, "minus_measured": {"volume": 1.3, "a": 0.04, "b": 0.327, "c": 0.119}, "volume_above_measured_percent": 4.1}, {"method": "r²SCAN+D3", "program": "our DFT code", "values": {"volume": 31.96, "a": 4.308, "b": 15.849, "c": 11.235}, "minus_measured": {"volume": 0.29, "a": 0.008, "b": 0.07, "c": 0.034}, "volume_above_measured_percent": 0.9, "vCPU_hours": 0.15, "longest_run": "Our DFT code, r²SCAN+D3 single point (12 atoms, 24 k-points, spin-polarised): 40 s on 4 vCPUs (Intel Xeon)"}, {"method": "r²SCAN+D4", "program": "our DFT code", "values": {"volume": 32.35, "a": 4.319, "b": 15.956, "c": 11.267}, "minus_measured": {"volume": 0.68, "a": 0.019, "b": 0.177, "c": 0.066}, "volume_above_measured_percent": 2.2, "vCPU_hours": 0.15, "longest_run": "Our DFT code, r²SCAN+D4 single point (12 atoms, 24 k-points, spin-polarised): 39 s on 4 vCPUs (Intel Xeon)"}, {"method": "r²SCAN+rVV10", "program": "our DFT code", "values": {"volume": 31.81, "a": 4.306, "b": 15.795, "c": 11.225}, "minus_measured": {"volume": 0.14, "a": 0.006, "b": 0.016, "c": 0.024}, "volume_above_measured_percent": 0.4, "vCPU_hours": 0.14, "longest_run": "Our DFT code, r²SCAN+rVV10 relaxation (12 atoms, 24 k-points, 6 steps): 38 s on 4 vCPUs (Intel Xeon)"}, {"method": "r²SCAN-L", "program": "VASP 6.6.1", "values": {"volume": 32.73, "a": 4.34, "b": 16.017, "c": 11.301}, "minus_measured": {"volume": 1.06, "a": 0.04, "b": 0.238, "c": 0.1}, "volume_above_measured_percent": 3.4}, {"method": "SCAN", "program": "VASP 6.6.1", "values": {"volume": 32.55, "a": 4.324, "b": 16.043, "c": 11.263}, "minus_measured": {"volume": 0.88, "a": 0.024, "b": 0.264, "c": 0.062}, "volume_above_measured_percent": 2.8}], "hybrid functionals": [{"method": "B3LYP", "program": "our DFT code", "values": {"volume": 35.39, "a": 4.423, "b": 16.631, "c": 11.547}, "minus_measured": {"volume": 3.72, "a": 0.123, "b": 0.852, "c": 0.346}, "volume_above_measured_percent": 11.8, "vCPU_hours": 3.3, "longest_run": "Our DFT code, B3LYP relaxation (12 atoms, 20 k-points, 8 steps): 10 min on 16 vCPUs (AMD EPYC)"}, {"method": "HSE06", "program": "our DFT code", "values": {"volume": 33.28, "a": 4.346, "b": 16.233, "c": 11.324}, "minus_measured": {"volume": 1.61, "a": 0.046, "b": 0.454, "c": 0.123}, "volume_above_measured_percent": 5.1, "vCPU_hours": 2.4, "longest_run": "Our DFT code, HSE06 relaxation (12 atoms, 20 k-points, 5 steps): 6.8 min on 16 vCPUs (Intel Xeon)"}, {"method": "HSE06+D3", "program": "our DFT code", "values": {"volume": 30.47, "a": 4.251, "b": 15.502, "c": 11.097}, "minus_measured": {"volume": -1.2, "a": -0.049, "b": -0.277, "c": -0.104}, "volume_above_measured_percent": -3.8, "vCPU_hours": 2.8, "longest_run": "Our DFT code, HSE06+D3 relaxation (12 atoms, 20 k-points, 7 steps): 8.2 min on 16 vCPUs (AMD EPYC)"}, {"method": "HSEsol", "program": "our DFT code", "values": {"volume": 31.65, "a": 4.286, "b": 15.882, "c": 11.158}, "minus_measured": {"volume": -0.02, "a": -0.014, "b": 0.103, "c": -0.043}, "volume_above_measured_percent": -0.1, "vCPU_hours": 2.5, "longest_run": "Our DFT code, HSEsol relaxation (12 atoms, 20 k-points, 6 steps): 7.4 min on 16 vCPUs (AMD EPYC)"}, {"method": "PBE0", "program": "our DFT code", "values": {"volume": 33.18, "a": 4.343, "b": 16.208, "c": 11.312}, "minus_measured": {"volume": 1.51, "a": 0.043, "b": 0.429, "c": 0.111}, "volume_above_measured_percent": 4.8, "vCPU_hours": 2.5, "longest_run": "Our DFT code, PBE0 relaxation (12 atoms, 20 k-points, 5 steps): 6.7 min on 16 vCPUs (Intel Xeon)"}, {"method": "r²SCAN0", "program": "our DFT code", "values": {"volume": 32.82, "a": 4.331, "b": 16.084, "c": 11.307}, "minus_measured": {"volume": 1.15, "a": 0.031, "b": 0.305, "c": 0.106}, "volume_above_measured_percent": 3.6, "vCPU_hours": 2.1, "longest_run": "Our DFT code, r²SCAN0 relaxation (12 atoms, 20 k-points, 4 steps): 5.6 min on 16 vCPUs (AMD EPYC)"}, {"method": "r²SCANh", "program": "our DFT code", "values": {"volume": 32.89, "a": 4.336, "b": 16.102, "c": 11.308}, "minus_measured": {"volume": 1.22, "a": 0.036, "b": 0.323, "c": 0.107}, "volume_above_measured_percent": 3.9, "vCPU_hours": 1.7, "longest_run": "Our DFT code, r²SCANh relaxation (12 atoms, 20 k-points, 4 steps): 4.0 min on 16 vCPUs (AMD EPYC)"}]}, "without_a_value": [{"methods": ["HSE06 in VASP"], "why": "Our set-up doesn't run it."}, {"methods": ["r²SCAN in ABINIT"], "why": "Our set-up doesn't run it."}, {"methods": ["OFR2 in VASP"], "why": "Our set-up doesn't run it."}]}